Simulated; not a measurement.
{"formula": "Pb5Ge3O11", "space_group": "P3", "property": "cell", "units": {"volume": "Å³ per atom", "a": "Å", "c": "Å"}, "notes": ["The measured volume is a single paper's, mostly at room temperature, and other papers' can differ from it by 1 or 2%.", "A calculated cell leaves out zero-point and thermal expansion, unless its method names them.", "The starting structure is a measured one from the Crystallography Open Database, with 57 atoms in the primitive cell.", "A method without structure_from relaxed the crystal itself. Its time sums all of its runs on this crystal, with any search of magnetic orders. A method with structure_from starts from that ground state, whose runs its time leaves out, and so does one with relaxed_again_from, which then relaxes the crystal by its own method. Runs on elements and free atoms, which many crystals share, are mostly left out too. Machines differ, so like runs' times can differ severalfold. K-points are counted before symmetry."], "measured": [{"quantity": "volume", "value": 16.95, "conditions": "at 298 K", "source": "Baikie et al., Acta Crystallographica B, 2010; COD 2104666"}, {"quantity": "a", "value": 10.229, "conditions": "at 298 K", "source": "Baikie et al., Acta Crystallographica B, 2010; COD 2104666"}, {"quantity": "c", "value": 10.663, "conditions": "at 298 K", "source": "Baikie et al., Acta Crystallographica B, 2010; COD 2104666"}], "calculated": {"the local density approximation": [{"method": "LDA", "program": "our DFT code", "values": {"volume": 16.24, "a": 10.077, "c": 10.524}, "minus_measured": {"volume": -0.71, "a": -0.152, "c": -0.139}, "volume_above_measured_percent": -4.2, "vCPU_hours": 0.61, "longest_run": "Our DFT code, LDA single point (57 atoms, 4×4×4 k-mesh): 61 s on 16 vCPUs (Intel Xeon)"}], "GGAs": [{"method": "AM05", "program": "VASP 6.6.1", "values": {"volume": 17.54, "a": 10.341, "c": 10.798}, "minus_measured": {"volume": 0.59, "a": 0.112, "c": 0.135}, "volume_above_measured_percent": 3.5}, {"method": "BLYP", "program": "our DFT code", "values": {"volume": 19.24, "a": 10.641, "c": 11.186}, "minus_measured": {"volume": 2.29, "a": 0.412, "c": 0.523}, "volume_above_measured_percent": 13.5, "vCPU_hours": 0.72, "longest_run": "Our DFT code, BLYP single point with band energies (57 atoms, 12 k-points, bands at 30 k-points): 39 s on 16 vCPUs (AMD EPYC)"}, {"method": "PBE", "program": "our DFT code", "values": {"volume": 18.21, "a": 10.463, "c": 10.944}, "minus_measured": {"volume": 1.26, "a": 0.234, "c": 0.281}, "volume_above_measured_percent": 7.4, "vCPU_hours": 0.79, "longest_run": "Our DFT code, PBE single point with band energies (57 atoms, 12 k-points, bands at 14 k-points): 55 s on 16 vCPUs (Intel Xeon)"}, {"method": "PBEsol", "program": "our DFT code", "values": {"volume": 17.06, "a": 10.247, "c": 10.693}, "minus_measured": {"volume": 0.11, "a": 0.018, "c": 0.03}, "volume_above_measured_percent": 0.6, "vCPU_hours": 0.51, "longest_run": "Our DFT code, PBEsol single point with band energies (57 atoms, 12 k-points, bands at 36 k-points): 38 s on 16 vCPUs (AMD EPYC)"}, {"method": "revPBE", "program": "our DFT code", "values": {"volume": 19.11, "a": 10.62, "c": 11.152}, "minus_measured": {"volume": 2.16, "a": 0.391, "c": 0.489}, "volume_above_measured_percent": 12.7, "vCPU_hours": 0.74, "longest_run": "Our DFT code, revPBE single point (57 atoms, 4×4×4 k-mesh): 74 s on 16 vCPUs (Intel Xeon)"}, {"method": "RPBE", "program": "our DFT code", "values": {"volume": 19.43, "a": 10.673, "c": 11.228}, "minus_measured": {"volume": 2.48, "a": 0.444, "c": 0.565}, "volume_above_measured_percent": 14.7, "vCPU_hours": 0.65, "longest_run": "Our DFT code, RPBE single point with band energies (57 atoms, 12 k-points, bands at 25 k-points): 33 s on 16 vCPUs (AMD EPYC)"}], "GGAs with dispersion forces": [{"method": "BEEF-vdW", "program": "VASP 6.6.1", "values": {"volume": 18.48, "a": 10.512, "c": 11.006}, "minus_measured": {"volume": 1.53, "a": 0.283, "c": 0.343}, "volume_above_measured_percent": 9.0}, {"method": "optB86b-vdW", "program": "VASP 6.6.1", "values": {"volume": 17.17, "a": 10.262, "c": 10.733}, "minus_measured": {"volume": 0.22, "a": 0.033, "c": 0.07}, "volume_above_measured_percent": 1.3}, {"method": "optB88-vdW", "program": "VASP 6.6.1", "values": {"volume": 17.41, "a": 10.308, "c": 10.783}, "minus_measured": {"volume": 0.46, "a": 0.079, "c": 0.12}, "volume_above_measured_percent": 2.7}, {"method": "PBE+D3", "program": "our DFT code", "values": {"volume": 17.53, "a": 10.344, "c": 10.785}, "minus_measured": {"volume": 0.58, "a": 0.115, "c": 0.122}, "volume_above_measured_percent": 3.4, "vCPU_hours": 0.67, "longest_run": "Our DFT code, PBE+D3 single point with band energies (57 atoms, 12 k-points, bands at 36 k-points): 51 s on 16 vCPUs (Intel Xeon)"}, {"method": "rev-vdW-DF2", "program": "VASP 6.6.1", "values": {"volume": 17.33, "a": 10.295, "c": 10.76}, "minus_measured": {"volume": 0.38, "a": 0.066, "c": 0.097}, "volume_above_measured_percent": 2.2}, {"method": "revPBE+D3", "program": "our DFT code", "caution": "Some of these results are doubtful; see the notes after them.", "values": {"volume": 17.66, "a": 10.371, "c": 10.806}, "minus_measured": {"volume": 0.71, "a": 0.142, "c": 0.143}, "volume_above_measured_percent": 4.2, "vCPU_hours": 1.5, "longest_run": "Our DFT code, revPBE+D3 single point with band energies (57 atoms, 12 k-points, bands at 56 k-points): 1.9 min on 16 vCPUs (AMD EPYC)", "notes_on_the_results": {"notes": ["D3's coefficients change steeply with this crystal's size, which may have given it a false cell, energy, modulus or magnetic order."]}}, {"method": "rVV10", "program": "VASP 6.6.1", "values": {"volume": 17.63, "a": 10.349, "c": 10.835}, "minus_measured": {"volume": 0.68, "a": 0.12, "c": 0.172}, "volume_above_measured_percent": 4.0}, {"method": "vdW-DF-cx", "program": "VASP 6.6.1", "values": {"volume": 16.96, "a": 10.222, "c": 10.686}, "minus_measured": {"volume": 0.01, "a": -0.007, "c": 0.023}, "volume_above_measured_percent": 0.1}, {"method": "vdW-DF2", "program": "VASP 6.6.1", "values": {"volume": 18.93, "a": 10.597, "c": 11.094}, "minus_measured": {"volume": 1.98, "a": 0.368, "c": 0.431}, "volume_above_measured_percent": 11.7}, {"method": "vdW-DF3-opt2", "program": "VASP 6.6.1", "values": {"volume": 17.21, "a": 10.27, "c": 10.737}, "minus_measured": {"volume": 0.26, "a": 0.041, "c": 0.074}, "volume_above_measured_percent": 1.5}], "meta-GGAs": [{"method": "LAK", "program": "VASP 6.6.1", "values": {"volume": 17.98, "a": 10.424, "c": 10.889}, "minus_measured": {"volume": 1.03, "a": 0.195, "c": 0.226}, "volume_above_measured_percent": 6.1}, {"method": "MS2", "program": "VASP 6.6.1", "values": {"volume": 17.08, "a": 10.258, "c": 10.687}, "minus_measured": {"volume": 0.13, "a": 0.029, "c": 0.024}, "volume_above_measured_percent": 0.8}, {"method": "revTPSS", "program": "VASP 6.6.1", "values": {"volume": 17.38, "a": 10.31, "c": 10.763}, "minus_measured": {"volume": 0.43, "a": 0.081, "c": 0.1}, "volume_above_measured_percent": 2.5}, {"method": "r²SCAN", "program": "our DFT code", "values": {"volume": 17.23, "a": 10.283, "c": 10.727}, "minus_measured": {"volume": 0.28, "a": 0.054, "c": 0.064}, "volume_above_measured_percent": 1.7, "vCPU_hours": 0.71, "longest_run": "Our DFT code, r²SCAN relaxation (57 atoms, 12 k-points, 7 steps): 45 s on 16 vCPUs (Intel Xeon)"}, {"method": "r²SCAN", "program": "VASP 6.6.1", "values": {"volume": 17.3, "a": 10.297, "c": 10.74}, "minus_measured": {"volume": 0.35, "a": 0.068, "c": 0.077}, "volume_above_measured_percent": 2.1}, {"method": "r²SCAN+D3", "program": "our DFT code", "values": {"volume": 16.86, "a": 10.205, "c": 10.655}, "minus_measured": {"volume": -0.09, "a": -0.024, "c": -0.008}, "volume_above_measured_percent": -0.5, "vCPU_hours": 0.71, "longest_run": "Our DFT code, r²SCAN+D3 single point (57 atoms, 4×4×4 k-mesh): 47 s on 16 vCPUs (Intel Xeon)"}, {"method": "r²SCAN+D4", "program": "our DFT code", "values": {"volume": 17.01, "a": 10.226, "c": 10.709}, "minus_measured": {"volume": 0.06, "a": -0.003, "c": 0.046}, "volume_above_measured_percent": 0.4, "vCPU_hours": 0.88, "longest_run": "Our DFT code, r²SCAN+D4 single point with band energies (57 atoms, 12 k-points, bands at 15 k-points): 58 s on 16 vCPUs (Intel Xeon)"}, {"method": "r²SCAN+rVV10", "program": "our DFT code", "values": {"volume": 16.72, "a": 10.174, "c": 10.63}, "minus_measured": {"volume": -0.23, "a": -0.055, "c": -0.033}, "volume_above_measured_percent": -1.4, "vCPU_hours": 0.82, "longest_run": "Our DFT code, r²SCAN+rVV10 single point with band energies (57 atoms, 12 k-points, bands at 16 k-points): 54 s on 16 vCPUs (Intel Xeon)"}, {"method": "SCAN", "program": "VASP 6.6.1", "values": {"volume": 17.11, "a": 10.258, "c": 10.699}, "minus_measured": {"volume": 0.16, "a": 0.029, "c": 0.036}, "volume_above_measured_percent": 0.9}], "hybrid functionals": [{"method": "B3LYP", "program": "our DFT code", "values": {"volume": 18.54, "a": 10.522, "c": 11.021}, "minus_measured": {"volume": 1.59, "a": 0.293, "c": 0.358}, "volume_above_measured_percent": 9.4, "vCPU_hours": 4.4, "longest_run": "Our DFT code, B3LYP relaxation (57 atoms, 9 k-points, 7 steps): 3.5 min on 32 vCPUs (AMD EPYC)"}, {"method": "HSE06", "program": "our DFT code", "values": {"volume": 17.7, "a": 10.373, "c": 10.827}, "minus_measured": {"volume": 0.75, "a": 0.144, "c": 0.164}, "volume_above_measured_percent": 4.4, "vCPU_hours": 4.5, "longest_run": "Our DFT code, HSE06 relaxation (57 atoms, 9 k-points, 7 steps): 4.4 min on 32 vCPUs (Intel Xeon)"}, {"method": "HSE06+D3", "program": "our DFT code", "values": {"volume": 16.67, "a": 10.17, "c": 10.61}, "minus_measured": {"volume": -0.28, "a": -0.059, "c": -0.053}, "volume_above_measured_percent": -1.6, "vCPU_hours": 3.6, "longest_run": "Our DFT code, HSE06+D3 relaxation (57 atoms, 9 k-points, 7 steps): 2.8 min on 32 vCPUs (AMD EPYC)"}, {"method": "HSEsol", "program": "our DFT code", "values": {"volume": 16.86, "a": 10.212, "c": 10.64}, "minus_measured": {"volume": -0.09, "a": -0.017, "c": -0.023}, "volume_above_measured_percent": -0.5, "vCPU_hours": 22, "longest_run": "Our DFT code, HSEsol relaxation (57 atoms, 9 k-points, 11 steps): 32 min on 32 vCPUs (AMD EPYC)"}, {"method": "PBE0", "program": "our DFT code", "values": {"volume": 17.65, "a": 10.363, "c": 10.816}, "minus_measured": {"volume": 0.7, "a": 0.134, "c": 0.153}, "volume_above_measured_percent": 4.1, "vCPU_hours": 3.6, "longest_run": "Our DFT code, PBE0 relaxation (57 atoms, 9 k-points, 7 steps): 2.9 min on 32 vCPUs (Intel Xeon)"}, {"method": "r²SCAN0", "program": "our DFT code", "values": {"volume": 17.07, "a": 10.254, "c": 10.688}, "minus_measured": {"volume": 0.12, "a": 0.025, "c": 0.025}, "volume_above_measured_percent": 0.7, "vCPU_hours": 4.7, "longest_run": "Our DFT code, r²SCAN0 relaxation (57 atoms, 9 k-points, 8 steps): 3.2 min on 32 vCPUs (Intel Xeon)"}, {"method": "r²SCANh", "program": "our DFT code", "values": {"volume": 17.16, "a": 10.27, "c": 10.71}, "minus_measured": {"volume": 0.21, "a": 0.041, "c": 0.047}, "volume_above_measured_percent": 1.2, "vCPU_hours": 3.4, "longest_run": "Our DFT code, r²SCANh relaxation (57 atoms, 9 k-points, 6 steps): 1.7 min on 32 vCPUs (AMD EPYC)"}]}, "without_a_value": [{"methods": ["OFR2 in VASP"], "why": "Our set-up doesn't run it."}]}